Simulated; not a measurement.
{"formula": "Ce2O3", "space_group": "P-3m1", "property": "formation and cohesive energy", "units": {"formation energy": "eV per atom", "cohesive energy": "eV per atom"}, "notes": ["A measured enthalpy of formation is usually for about 298 K, and from the elements in their standard states. It includes zero-point motion and the heat that the compound and its elements take up from 0 K, which a calculated formation energy leaves out.", "The starting structure is a calculated one from the Materials Project, with 5 atoms in the primitive cell.", "A structure of 1926 has it in P321. This is the accepted one, in P-3m1.", "The ground states with a U are in r²SCAN+U (U = 1 eV on Ce).", "Each ground state has the lowest of a few collinear magnetic orders, which needn't be the real crystal's.", "A method without structure_from relaxed the crystal itself. Its time sums all of its runs on this crystal, with any search of magnetic orders. A method with structure_from starts from that ground state, whose runs its time leaves out, and so does one with relaxed_again_from, which then relaxes the crystal by its own method. Runs on elements and free atoms, which many crystals share, are mostly left out too. Machines differ, so like runs' times can differ severalfold. K-points are counted before symmetry."], "notes_on_several_methods": [{"methods": ["LDA", "BLYP", "PBE", "PBEsol", "revPBE", "RPBE", "optB86b-vdW", "optB88-vdW", "PBE+D3", "rev-vdW-DF2", "revPBE+D3", "rVV10", "vdW-DF-cx", "vdW-DF3-opt2", "revTPSS"], "note": "The ground state's runs didn't search the filling of the open d or f shell, so a state of lower energy, perhaps with a gap, may have been missed."}], "measured": [{"quantity": "enthalpy of formation", "value": -3.731, "conditions": "at 298 K, by combustion calorimetry, taken here to be of the form with space group P-3m1", "source": "assessed by Konings et al., Journal of Physical and Chemical Reference Data, 2014"}, {"quantity": "cohesive energy", "value": 7.03, "conditions": "as an enthalpy, which we made from the first enthalpy of formation above and the elements' measured enthalpies of atomisation at 298 K", "source": "for the elements, Li, A Compendium of Geochemistry, 2000, Table I-2, mostly from the NBS tables of 1982; Cox et al., CODATA Key Values for Thermodynamics, 1989", "remark": "Vibrations, and the free atoms' spin–orbit coupling, usually put such a value below the cohesive energy that is calculated without them, most of all with light or with heavy elements."}], "calculated": {"the local density approximation": [{"method": "LDA", "program": "our DFT code", "notes": ["Its PAW files were made for PBE, and in tests two programs' LDA formation energies typically differed by 0.01 eV per atom, and by 0.02 in oxides."], "values": {"formation energy": -3.542}, "minus_measured": {"formation energy": 0.189}, "magnetic_order": "ferromagnetic", "vCPU_hours": 2.0, "longest_run": "Our DFT code, LDA single point (10 atoms, 144 k-points, spin-polarised, light settings): 84 s on 16 vCPUs (Intel Xeon)"}], "GGAs": [{"method": "BLYP", "program": "our DFT code", "values": {"formation energy": -3.457}, "minus_measured": {"formation energy": 0.274}, "magnetic_order": "ferromagnetic", "vCPU_hours": 0.92, "longest_run": "Our DFT code, BLYP relaxation (5 atoms, 576 k-points, spin-polarised, 6 steps): 1.7 min on 4 vCPUs (Intel Xeon)"}, {"method": "PBE", "program": "VASP 6.6.1", "values": {"formation energy": -3.276}, "minus_measured": {"formation energy": 0.455}, "magnetic_order": "ferromagnetic"}, {"method": "PBE", "program": "our DFT code", "values": {"formation energy": -3.273}, "minus_measured": {"formation energy": 0.458}, "magnetic_order": "ferromagnetic", "vCPU_hours": 0.51, "longest_run": "Our DFT code, PBE single point (10 atoms, 144 k-points, spin-polarised, light settings): 85 s on 4 vCPUs (Intel Xeon)"}, {"method": "PBEsol", "program": "our DFT code", "values": {"formation energy": -3.306}, "minus_measured": {"formation energy": 0.425}, "magnetic_order": "ferromagnetic", "vCPU_hours": 0.66, "longest_run": "Our DFT code, PBEsol single point (10 atoms, 144 k-points, spin-polarised, light settings): 34 s on 4 vCPUs (AMD EPYC)"}, {"method": "PBEsol", "program": "VASP 6.6.1", "values": {"formation energy": -3.312}, "minus_measured": {"formation energy": 0.419}, "magnetic_order": "ferromagnetic"}, {"method": "revPBE", "program": "our DFT code", "values": {"formation energy": -3.138}, "minus_measured": {"formation energy": 0.593}, "magnetic_order": "ferromagnetic", "vCPU_hours": 0.53, "longest_run": "Our DFT code, revPBE single point (10 atoms, 144 k-points, spin-polarised, light settings): 99 s on 4 vCPUs (AMD EPYC)"}, {"method": "RPBE", "program": "our DFT code", "values": {"formation energy": -3.132}, "minus_measured": {"formation energy": 0.599}, "magnetic_order": "ferromagnetic", "vCPU_hours": 1.3, "longest_run": "Our DFT code, RPBE single point (10 atoms, 144 k-points, spin-polarised, light settings): 2.1 min on 4 vCPUs (Intel Xeon)"}], "GGAs with dispersion forces": [{"method": "BEEF-vdW", "program": "VASP 6.6.1", "values": {"formation energy": -3.376}, "minus_measured": {"formation energy": 0.355}, "magnetic_order": "antiferromagnetic, undecided"}, {"method": "optB86b-vdW", "program": "VASP 6.6.1", "values": {"formation energy": -3.453}, "minus_measured": {"formation energy": 0.278}, "magnetic_order": "ferromagnetic"}, {"method": "optB88-vdW", "program": "VASP 6.6.1", "values": {"formation energy": -3.564}, "minus_measured": {"formation energy": 0.167}, "magnetic_order": "ferromagnetic"}, {"method": "PBE+D3", "program": "our DFT code", "values": {"formation energy": -3.306}, "minus_measured": {"formation energy": 0.425}, "magnetic_order": "ferromagnetic", "vCPU_hours": 0.91, "longest_run": "Our DFT code, PBE+D3 single point (10 atoms, 144 k-points, spin-polarised, light settings): 82 s on 4 vCPUs (Intel Xeon)"}, {"method": "rev-vdW-DF2", "program": "VASP 6.6.1", "values": {"formation energy": -3.447}, "minus_measured": {"formation energy": 0.284}, "magnetic_order": "ferromagnetic"}, {"method": "revPBE+D3", "program": "our DFT code", "values": {"formation energy": -3.216}, "minus_measured": {"formation energy": 0.515}, "magnetic_order": "ferromagnetic", "vCPU_hours": 0.59, "longest_run": "Our DFT code, revPBE+D3 relaxation (10 atoms, 400 k-points, spin-polarised, 5 steps): 52 s on 16 vCPUs (Intel Xeon)"}, {"method": "rVV10", "program": "VASP 6.6.1", "values": {"formation energy": -3.52}, "minus_measured": {"formation energy": 0.211}, "magnetic_order": "ferromagnetic"}, {"method": "vdW-DF-cx", "program": "VASP 6.6.1", "values": {"formation energy": -3.376}, "minus_measured": {"formation energy": 0.355}, "magnetic_order": "ferromagnetic"}, {"method": "vdW-DF2", "program": "VASP 6.6.1", "values": {"formation energy": -3.734}, "minus_measured": {"formation energy": -0.003}, "magnetic_order": "antiferromagnetic, undecided"}, {"method": "vdW-DF3-opt2", "program": "VASP 6.6.1", "values": {"formation energy": -3.477}, "minus_measured": {"formation energy": 0.254}, "magnetic_order": "ferromagnetic"}], "meta-GGAs": [{"method": "LAK", "program": "VASP 6.6.1", "values": {"formation energy": -3.715}, "minus_measured": {"formation energy": 0.016}, "magnetic_order": "antiferromagnetic"}, {"method": "MS2", "program": "VASP 6.6.1", "values": {"formation energy": -3.432}, "minus_measured": {"formation energy": 0.299}, "magnetic_order": "antiferromagnetic, undecided"}, {"method": "revTPSS", "program": "VASP 6.6.1", "notes": ["In our tests this functional took one or more elements, which it isn't run on, to energies that seem too low by over 0.1 eV per atom. A compound could do the same."], "values": {"formation energy": -3.285}, "minus_measured": {"formation energy": 0.446}, "magnetic_order": "ferromagnetic, undecided"}, {"method": "r²SCAN", "program": "our DFT code", "values": {"formation energy": -3.631, "cohesive energy": 6.92}, "minus_measured": {"formation energy": 0.1, "cohesive energy": -0.11}, "magnetic_order": "antiferromagnetic", "vCPU_hours": 39, "longest_run": "Our DFT code, r²SCAN relaxation (20 atoms, 288 k-points, spin-polarised, 5 steps): 26 min on 16 vCPUs (Intel Xeon)"}, {"method": "r²SCAN", "program": "VASP 6.6.1", "values": {"formation energy": -3.647, "cohesive energy": 6.93}, "minus_measured": {"formation energy": 0.084, "cohesive energy": -0.1}, "magnetic_order": "antiferromagnetic, undecided"}, {"method": "r²SCAN+D3", "program": "our DFT code", "values": {"formation energy": -3.643}, "minus_measured": {"formation energy": 0.088}, "magnetic_order": "antiferromagnetic, undecided", "vCPU_hours": 21, "longest_run": "Our DFT code, r²SCAN+D3 single point (20 atoms, 252 k-points, spin-polarised): 18 min on 16 vCPUs (Intel Xeon)"}, {"method": "r²SCAN+D4", "program": "our DFT code", "values": {"formation energy": -3.674}, "minus_measured": {"formation energy": 0.057}, "magnetic_order": "antiferromagnetic, undecided", "vCPU_hours": 34, "longest_run": "Our DFT code, r²SCAN+D4 relaxation (20 atoms, 72 k-points, spin-polarised, 8 steps): 17 min on 16 vCPUs (Intel Xeon)"}, {"method": "r²SCAN+rVV10", "program": "our DFT code", "values": {"formation energy": -3.661, "cohesive energy": 7.11}, "minus_measured": {"formation energy": 0.07, "cohesive energy": 0.08}, "magnetic_order": "antiferromagnetic", "vCPU_hours": 20, "longest_run": "Our DFT code, r²SCAN+rVV10 relaxation (20 atoms, 72 k-points, spin-polarised, 8 steps): 22 min on 16 vCPUs (Intel Xeon)"}, {"method": "SCAN", "program": "VASP 6.6.1", "values": {"formation energy": -3.634}, "minus_measured": {"formation energy": 0.097}, "magnetic_order": "antiferromagnetic, undecided"}], "functionals with a Hubbard U": [{"method": "r²SCAN+U", "program": "our DFT code", "is_fitted_to_such_measurements": true, "notes": ["The reference energies of O₂, F₂, Cl₂ and each metal with a U, and most values of U, were fitted to measured formation enthalpies, which may have included this crystal's."], "values": {"formation energy": -3.771}, "minus_measured": {"formation energy": -0.04}, "magnetic_order": "antiferromagnetic", "vCPU_hours": 0.87, "longest_run": "Our DFT code, r²SCAN+U single point (5 atoms, 144 k-points, spin-polarised): 2.2 min on 4 vCPUs (AMD EPYC)"}], "hybrid functionals": [{"method": "B3LYP", "program": "our DFT code", "notes": ["Elemental Ce has several states of the f electrons in B3LYP, and we haven't checked that the lowest is found. So a formation energy is less sure than usual."], "values": {"formation energy": -3.743}, "minus_measured": {"formation energy": -0.012}, "magnetic_order": "antiferromagnetic", "vCPU_hours": 72, "longest_run": "Our DFT code, B3LYP relaxation (20 atoms, 48 k-points, spin-polarised, 6 steps): 46 min on 16 vCPUs (AMD EPYC)", "notes_on_the_results": {"notes": ["Its formation energy is from double hcp Ce (space group P6_3/mmc, ferromagnetic in the lowest state that our search found in B3LYP; B3LYP puts this form 18 meV per atom lower than fcc Ce) and O₂ molecules."]}}, {"method": "HSE06", "program": "our DFT code", "notes": ["Elemental Ce has several states of the f electrons in HSE06, and we haven't checked that the lowest is found. So a formation energy is less sure than usual."], "values": {"formation energy": -3.555}, "minus_measured": {"formation energy": 0.176}, "magnetic_order": "antiferromagnetic", "vCPU_hours": 75, "longest_run": "Our DFT code, HSE06 relaxation (20 atoms, 48 k-points, spin-polarised, 6 steps): 60 min on 16 vCPUs (AMD EPYC)", "notes_on_the_results": {"notes": ["Its formation energy is from distorted fcc Ce (space group I4/mmm, ferromagnetic in the lowest state that our search found in HSE06) and O₂ molecules."]}}, {"method": "HSE06+D3", "program": "our DFT code", "notes": ["Elemental Ce has several states of the f electrons in HSE06+D3, and we haven't checked that the lowest is found. So a formation energy is less sure than usual."], "values": {"formation energy": -3.648}, "minus_measured": {"formation energy": 0.083}, "magnetic_order": "antiferromagnetic", "vCPU_hours": 32, "longest_run": "Our DFT code, r²SCAN+rVV10 relaxation (20 atoms, 72 k-points, spin-polarised, 8 steps): 22 min on 16 vCPUs (Intel Xeon)", "notes_on_the_results": {"notes": ["Its formation energy is from distorted fcc Ce (space group I4/mmm, ferromagnetic in the lowest state that our search found in HSE06+D3) and O₂ molecules."]}}, {"method": "HSEsol", "program": "our DFT code", "notes": ["Elemental Ce has several states of the f electrons in HSEsol, and we haven't checked that the lowest is found. So a formation energy is less sure than usual."], "values": {"formation energy": -3.636}, "minus_measured": {"formation energy": 0.095}, "magnetic_order": "antiferromagnetic", "vCPU_hours": 86, "longest_run": "Our DFT code, HSEsol relaxation (20 atoms, 48 k-points, spin-polarised, 6 steps): 56 min on 16 vCPUs (AMD EPYC)", "notes_on_the_results": {"notes": ["Its formation energy is from fcc Ce (space group Fm-3m, ferromagnetic in the lowest state that our search found in HSEsol) and O₂ molecules."]}}, {"method": "PBE0", "program": "our DFT code", "notes": ["Elemental Ce has several states of the f electrons in PBE0, and we haven't checked that the lowest is found. So a formation energy is less sure than usual."], "values": {"formation energy": -3.591}, "minus_measured": {"formation energy": 0.14}, "magnetic_order": "antiferromagnetic", "vCPU_hours": 105, "longest_run": "Our DFT code, PBE0 relaxation (20 atoms, 48 k-points, spin-polarised, 6 steps): 1.7 h on 16 vCPUs (AMD EPYC)", "notes_on_the_results": {"notes": ["Its formation energy is from double hcp Ce (space group P6_3/mmc, ferromagnetic in the lowest state that our search found in PBE0; PBE0 puts this form 16 meV per atom lower than fcc Ce) and O₂ molecules."]}}, {"method": "r²SCAN0", "program": "our DFT code", "notes": ["Elemental Ce has several states of the f electrons in r²SCAN0, and we haven't checked that the lowest is found. So a formation energy is less sure than usual."], "values": {"formation energy": -3.8}, "minus_measured": {"formation energy": -0.069}, "magnetic_order": "antiferromagnetic", "vCPU_hours": 91, "longest_run": "Our DFT code, r²SCAN0 single point (20 atoms, 48 k-points, spin-polarised): 53 min on 16 vCPUs (Intel Xeon)", "notes_on_the_results": {"notes": ["Its formation energy is from distorted fcc Ce (space group I4/mmm, ferromagnetic in the lowest state that our search found in r²SCAN0) and O₂ molecules."]}}, {"method": "r²SCANh", "program": "our DFT code", "notes": ["Elemental Ce has several states of the f electrons in r²SCANh, and we haven't checked that the lowest is found. So a formation energy is less sure than usual."], "values": {"formation energy": -3.758}, "minus_measured": {"formation energy": -0.027}, "magnetic_order": "antiferromagnetic", "vCPU_hours": 66, "longest_run": "Our DFT code, r²SCANh single point (20 atoms, 48 k-points, spin-polarised): 36 min on 16 vCPUs (AMD EPYC)", "notes_on_the_results": {"notes": ["Its formation energy is from double hcp Ce (space group P6_3/mmc, ferrimagnetic in the lowest state that our search found in r²SCANh; r²SCANh puts this form 228 meV per atom lower than fcc Ce) and O₂ molecules."]}}]}, "without_a_value": [{"methods": ["AM05 in VASP"], "why": "It ran, and gave no value of this that we count. Its report says: Elemental O couldn't be calculated in AM05, so there is no formation energy."}, {"methods": ["r²SCAN in ABINIT"], "why": "Our set-up doesn't run it."}, {"methods": ["r²SCAN-L in VASP"], "why": "Our set-up doesn't run it."}, {"methods": ["OFR2 in VASP"], "why": "Our set-up doesn't run it."}]}